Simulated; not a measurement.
{"formula": "GaSb", "space_group": "F-43m", "property": "thermal expansion", "units": {"linear thermal expansion": "10⁻⁶/K"}, "notes": ["The starting structure is a calculated one from the Materials Project, with 2 atoms in the primitive cell.", "A method without structure_from relaxed the crystal itself. Its time sums all of its runs on this crystal, with any search of magnetic orders. A method with structure_from starts from that ground state, whose runs its time leaves out, and so does one with relaxed_again_from, which then relaxes the crystal by its own method. Runs on elements and free atoms, which many crystals share, are mostly left out too. Machines differ, so like runs' times can differ severalfold. K-points are counted before symmetry."], "notes_on_several_methods": [{"methods": "all", "note": "This first-order formula was chosen here over the full quasi-harmonic one because it matched measured expansions better, and this crystal may have been among those compared."}], "measured": [{"quantity": "linear thermal expansion", "value": 6.35, "conditions": "at 300 K", "source": "quoted by Adachi, Properties of Semiconductor Alloys, 2009"}], "calculated": {"learned potentials": [{"method": "PET-MAD, quasi-harmonic to first order, on a structure that the potential relaxed and DFT didn't, at 300 K", "program": "the learned potential PET-MAD", "relaxed_again_from": "r²SCAN+rVV10", "calculation": "quasi-harmonic phonons in a learned potential", "values": {"linear thermal expansion": 7.84}, "minus_measured": {"linear thermal expansion": 1.49}, "vCPU_hours": 0.05, "longest_run": "The learned potential PET-MAD, relaxation, and quasi-harmonic phonons in supercells (2-atom unit cell): 35 s on 4 vCPUs (AMD EPYC)"}, {"method": "PET-OMAD, quasi-harmonic to first order, on a structure that the potential relaxed and DFT didn't, at 300 K", "program": "the learned potential PET-OMAD", "relaxed_again_from": "r²SCAN+rVV10", "calculation": "quasi-harmonic phonons in a learned potential", "values": {"linear thermal expansion": 6.2}, "minus_measured": {"linear thermal expansion": -0.15}, "vCPU_hours": 0.036, "longest_run": "The learned potential PET-OMAD, relaxation, and quasi-harmonic phonons in supercells (2-atom unit cell): 25 s on 4 vCPUs (AMD EPYC)"}, {"method": "PET-OMat, quasi-harmonic to first order, on a structure that the potential relaxed and DFT didn't, at 300 K", "program": "the learned potential PET-OMat", "relaxed_again_from": "r²SCAN+rVV10", "calculation": "quasi-harmonic phonons in a learned potential", "values": {"linear thermal expansion": 9.95}, "minus_measured": {"linear thermal expansion": 3.6}, "vCPU_hours": 0.036, "longest_run": "The learned potential PET-OMat, relaxation, and quasi-harmonic phonons in supercells (2-atom unit cell): 23 s on 4 vCPUs (AMD EPYC)"}], "GGAs": [{"method": "PBEsol, quasi-harmonic to first order, at 300 K, on the crystal relaxed again in that", "program": "The DFT code; the learned potential PET-OMAD; the learned potential PET-MAD; the learned potential PET-OMat", "relaxed_again_from": "r²SCAN+rVV10", "calculation": "quasi-harmonic phonons", "notes": ["Learned potentials only chose its wavevectors and screened its stability."], "values": {"linear thermal expansion": 6.74}, "minus_measured": {"linear thermal expansion": 0.39}, "vCPU_hours": 3.4, "longest_run": "PBEsol single point (12 atoms, 100 k-points): 3.2 min on 4 vCPUs (Intel Xeon)"}], "meta-GGAs": [{"method": "r²SCAN+rVV10, quasi-harmonic to first order, at 300 K", "program": "The DFT code; the learned potential PET-OMAD; the learned potential PET-MAD; the learned potential PET-OMat", "structure_from": "r²SCAN+rVV10", "calculation": "quasi-harmonic phonons", "notes": ["Learned potentials only chose its wavevectors and screened its stability."], "values": {"linear thermal expansion": 6.36}, "minus_measured": {"linear thermal expansion": 0.01}, "vCPU_hours": 13, "longest_run": "r²SCAN+rVV10 single point (12 atoms, 160 k-points): 3.6 min on 16 vCPUs (Intel Xeon)"}]}}